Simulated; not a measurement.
{"formula": "CuSiO3·H2O", "space_group": "R-3", "property": "cell", "units": {"volume": "Å³ per atom", "a": "Å", "c": "Å"}, "notes": ["The measured volume is a single paper's, mostly at room temperature, and other papers' can differ from it by 1 or 2%.", "A calculated cell leaves out zero-point and thermal expansion, unless its method names them.", "The starting structure is a measured one from the Crystallography Open Database, with 48 atoms in the primitive cell.", "The ground states with a U are in r²SCAN+U (U = 3 eV on Cu).", "Each ground state has the lowest of a few collinear magnetic orders, which needn't be the real crystal's.", "A method without structure_from relaxed the crystal itself. Its time sums all of its runs on this crystal, with any search of magnetic orders. A method with structure_from starts from that ground state, whose runs its time leaves out, and so does one with relaxed_again_from, which then relaxes the crystal by its own method. Runs on elements and free atoms, which many crystals share, are mostly left out too. Machines differ, so like runs' times can differ severalfold. K-points are counted before symmetry."], "measured": [{"quantity": "volume", "value": 9.93, "conditions": "at an unlisted temperature", "source": "Ribbe et al., American Mineralogist 62, 807, 1977; COD 9000576"}, {"quantity": "a", "value": 14.566, "conditions": "at an unlisted temperature", "source": "Ribbe et al., American Mineralogist 62, 807, 1977; COD 9000576"}, {"quantity": "c", "value": 7.778, "conditions": "at an unlisted temperature", "source": "Ribbe et al., American Mineralogist 62, 807, 1977; COD 9000576"}], "calculated": {"the local density approximation": [{"method": "LDA", "program": "our DFT code", "values": {"volume": 9.48, "a": 14.379, "c": 7.627}, "minus_measured": {"volume": -0.45, "a": -0.187, "c": -0.151}, "volume_above_measured_percent": -4.4, "magnetic_order": "antiferromagnetic", "vCPU_hours": 3.9, "longest_run": "Our DFT code, LDA single point (48 atoms, 54 k-points, spin-polarised, light settings): 79 s on 16 vCPUs (AMD EPYC)"}], "GGAs": [{"method": "AM05", "program": "VASP 6.6.1", "values": {"volume": 9.98, "a": 14.628, "c": 7.759}, "minus_measured": {"volume": 0.05, "a": 0.062, "c": -0.019}, "volume_above_measured_percent": 0.6, "magnetic_order": "antiferromagnetic"}, {"method": "BLYP", "program": "our DFT code", "values": {"volume": 10.59, "a": 14.909, "c": 7.924}, "minus_measured": {"volume": 0.66, "a": 0.343, "c": 0.146}, "volume_above_measured_percent": 6.7, "magnetic_order": "antiferromagnetic", "vCPU_hours": 3.0, "longest_run": "Our DFT code, BLYP single point with band energies (96 atoms, 54 k-points, bands at 26 k-points, spin-polarised): 2.0 min on 16 vCPUs (Intel Xeon)"}, {"method": "PBE", "program": "our DFT code", "values": {"volume": 10.29, "a": 14.767, "c": 7.849}, "minus_measured": {"volume": 0.36, "a": 0.201, "c": 0.071}, "volume_above_measured_percent": 3.7, "magnetic_order": "antiferromagnetic", "vCPU_hours": 2.6, "longest_run": "Our DFT code, PBE single point with band energies (96 atoms, 54 k-points, bands at 6 k-points, spin-polarised): 75 s on 16 vCPUs (AMD EPYC)"}, {"method": "PBEsol", "program": "our DFT code", "values": {"volume": 9.87, "a": 14.571, "c": 7.732}, "minus_measured": {"volume": -0.06, "a": 0.005, "c": -0.046}, "volume_above_measured_percent": -0.5, "magnetic_order": "antiferromagnetic", "vCPU_hours": 3.6, "longest_run": "Our DFT code, PBEsol single point with band energies (96 atoms, 54 k-points, bands at 26 k-points, spin-polarised): 3.3 min on 16 vCPUs (AMD EPYC)"}, {"method": "revPBE", "program": "our DFT code", "values": {"volume": 10.59, "a": 14.902, "c": 7.932}, "minus_measured": {"volume": 0.66, "a": 0.336, "c": 0.154}, "volume_above_measured_percent": 6.7, "magnetic_order": "antiferromagnetic", "vCPU_hours": 2.6, "longest_run": "Our DFT code, revPBE single point with band energies (96 atoms, 54 k-points, bands at 26 k-points, spin-polarised): 84 s on 16 vCPUs (Intel Xeon)"}, {"method": "RPBE", "program": "our DFT code", "values": {"volume": 10.69, "a": 14.945, "c": 7.961}, "minus_measured": {"volume": 0.76, "a": 0.379, "c": 0.183}, "volume_above_measured_percent": 7.7, "magnetic_order": "antiferromagnetic", "vCPU_hours": 2.8, "longest_run": "Our DFT code, RPBE single point (48 atoms, 128 k-points, spin-polarised): 57 s on 16 vCPUs (Intel Xeon)"}, {"method": "PBEsol, at 300 K with vibrations, on the crystal relaxed again in that", "program": "Our DFT code; the learned potential PET-OMat", "relaxed_again_from": "r²SCAN", "calculation": "quasi-harmonic phonons", "magnetic_order_of_its_ground_state": "antiferromagnetic", "notes": ["Learned potentials only chose its wavevectors and screened its stability."], "values": {"volume": 9.98}, "details": {"volume": "and 9.87 without them"}, "minus_measured": {"volume": 0.05}, "vCPU_hours": 51, "longest_run": "Our DFT code, PBEsol single point (96 atoms, 72 k-points, spin-polarised): 7.0 min on 16 vCPUs (Intel Xeon)"}], "GGAs with dispersion forces": [{"method": "BEEF-vdW", "program": "VASP 6.6.1", "values": {"volume": 10.46, "a": 14.822, "c": 7.913}, "minus_measured": {"volume": 0.53, "a": 0.256, "c": 0.135}, "volume_above_measured_percent": 5.3, "magnetic_order": "antiferromagnetic"}, {"method": "optB86b-vdW", "program": "VASP 6.6.1", "values": {"volume": 10.05, "a": 14.643, "c": 7.79}, "minus_measured": {"volume": 0.12, "a": 0.077, "c": 0.012}, "volume_above_measured_percent": 1.2, "magnetic_order": "antiferromagnetic"}, {"method": "optB88-vdW", "program": "VASP 6.6.1", "values": {"volume": 10.13, "a": 14.68, "c": 7.813}, "minus_measured": {"volume": 0.2, "a": 0.114, "c": 0.035}, "volume_above_measured_percent": 2.0, "magnetic_order": "antiferromagnetic"}, {"method": "PBE+D3", "program": "our DFT code", "values": {"volume": 10.05, "a": 14.648, "c": 7.788}, "minus_measured": {"volume": 0.12, "a": 0.082, "c": 0.01}, "volume_above_measured_percent": 1.2, "magnetic_order": "antiferromagnetic", "vCPU_hours": 3.9, "longest_run": "Our DFT code, PBE+D3 single point with band energies (96 atoms, 54 k-points, bands at 26 k-points, spin-polarised): 3.3 min on 16 vCPUs (AMD EPYC)"}, {"method": "rev-vdW-DF2", "program": "VASP 6.6.1", "values": {"volume": 10.08, "a": 14.663, "c": 7.798}, "minus_measured": {"volume": 0.15, "a": 0.097, "c": 0.02}, "volume_above_measured_percent": 1.6, "magnetic_order": "antiferromagnetic"}, {"method": "revPBE+D3", "program": "our DFT code", "values": {"volume": 10.07, "a": 14.653, "c": 7.802}, "minus_measured": {"volume": 0.14, "a": 0.087, "c": 0.024}, "volume_above_measured_percent": 1.5, "magnetic_order": "antiferromagnetic", "vCPU_hours": 3.1, "longest_run": "Our DFT code, revPBE+D3 single point with band energies (96 atoms, 54 k-points, bands at 26 k-points, spin-polarised): 2.2 min on 16 vCPUs (AMD EPYC)"}, {"method": "rVV10", "program": "VASP 6.6.1", "values": {"volume": 10.25, "a": 14.749, "c": 7.836}, "minus_measured": {"volume": 0.32, "a": 0.183, "c": 0.058}, "volume_above_measured_percent": 3.3, "magnetic_order": "antiferromagnetic"}, {"method": "vdW-DF-cx", "program": "VASP 6.6.1", "values": {"volume": 9.98, "a": 14.615, "c": 7.771}, "minus_measured": {"volume": 0.05, "a": 0.049, "c": -0.007}, "volume_above_measured_percent": 0.6, "magnetic_order": "antiferromagnetic"}, {"method": "vdW-DF2", "program": "VASP 6.6.1", "values": {"volume": 10.69, "a": 14.933, "c": 7.968}, "minus_measured": {"volume": 0.76, "a": 0.367, "c": 0.19}, "volume_above_measured_percent": 7.7, "magnetic_order": "antiferromagnetic"}, {"method": "vdW-DF3-opt2", "program": "VASP 6.6.1", "values": {"volume": 10.02, "a": 14.635, "c": 7.78}, "minus_measured": {"volume": 0.09, "a": 0.069, "c": 0.002}, "volume_above_measured_percent": 1.0, "magnetic_order": "antiferromagnetic"}], "meta-GGAs": [{"method": "LAK", "program": "VASP 6.6.1", "values": {"volume": 10.08, "a": 14.653, "c": 7.806}, "minus_measured": {"volume": 0.15, "a": 0.087, "c": 0.028}, "volume_above_measured_percent": 1.6, "magnetic_order": "ferrimagnetic, undecided"}, {"method": "MS2", "program": "VASP 6.6.1", "values": {"volume": 9.97, "a": 14.61, "c": 7.769}, "minus_measured": {"volume": 0.04, "a": 0.044, "c": -0.009}, "volume_above_measured_percent": 0.5, "magnetic_order": "antiferromagnetic"}, {"method": "revTPSS", "program": "VASP 6.6.1", "values": {"volume": 10.08, "a": 14.679, "c": 7.782}, "minus_measured": {"volume": 0.15, "a": 0.113, "c": 0.004}, "volume_above_measured_percent": 1.6, "magnetic_order": "antiferromagnetic"}, {"method": "r²SCAN", "program": "our DFT code", "values": {"volume": 9.92, "a": 14.58, "c": 7.756}, "minus_measured": {"volume": -0.01, "a": 0.014, "c": -0.022}, "volume_above_measured_percent": -0.1, "magnetic_order": "antiferromagnetic", "vCPU_hours": 3.8, "longest_run": "Our DFT code, r²SCAN single point with band energies (96 atoms, 54 k-points, bands at 28 k-points, spin-polarised): 2.1 min on 16 vCPUs (Intel Xeon)"}, {"method": "r²SCAN", "program": "VASP 6.6.1", "values": {"volume": 9.9, "a": 14.574, "c": 7.747}, "minus_measured": {"volume": -0.03, "a": 0.008, "c": -0.031}, "volume_above_measured_percent": -0.3, "magnetic_order": "antiferromagnetic"}, {"method": "r²SCAN+D3", "program": "our DFT code", "values": {"volume": 9.81, "a": 14.529, "c": 7.729}, "minus_measured": {"volume": -0.12, "a": -0.037, "c": -0.049}, "volume_above_measured_percent": -1.1, "magnetic_order": "antiferromagnetic", "vCPU_hours": 3.7, "longest_run": "Our DFT code, r²SCAN+D3 single point with band energies (96 atoms, 54 k-points, bands at 39 k-points, spin-polarised): 2.6 min on 16 vCPUs (Intel Xeon)"}, {"method": "r²SCAN+D4", "program": "our DFT code", "values": {"volume": 9.83, "a": 14.538, "c": 7.733}, "minus_measured": {"volume": -0.1, "a": -0.028, "c": -0.045}, "volume_above_measured_percent": -1.0, "magnetic_order": "antiferromagnetic", "vCPU_hours": 3.7, "longest_run": "Our DFT code, r²SCAN+D4 single point with band energies (96 atoms, 54 k-points, bands at 39 k-points, spin-polarised): 3.1 min on 16 vCPUs (AMD EPYC)"}, {"method": "r²SCAN+rVV10", "program": "our DFT code", "values": {"volume": 9.81, "a": 14.528, "c": 7.73}, "minus_measured": {"volume": -0.12, "a": -0.038, "c": -0.048}, "volume_above_measured_percent": -1.1, "magnetic_order": "antiferromagnetic", "vCPU_hours": 2.9, "longest_run": "Our DFT code, r²SCAN+rVV10 single point with band energies (96 atoms, 54 k-points, bands at 39 k-points, spin-polarised): 78 s on 16 vCPUs (AMD EPYC)"}, {"method": "SCAN", "program": "VASP 6.6.1", "values": {"volume": 9.83, "a": 14.546, "c": 7.726}, "minus_measured": {"volume": -0.1, "a": -0.02, "c": -0.052}, "volume_above_measured_percent": -1.0, "magnetic_order": "ferrimagnetic, undecided"}, {"method": "r²SCAN, at 300 K with vibrations", "program": "Our DFT code; the learned potential PET-OMat", "structure_from": "r²SCAN", "calculation": "quasi-harmonic phonons", "magnetic_order_of_its_ground_state": "antiferromagnetic", "notes": ["Learned potentials only chose its wavevectors and screened its stability."], "values": {"volume": 10.03}, "details": {"volume": "and 9.92 without them"}, "minus_measured": {"volume": 0.1}, "vCPU_hours": 52, "longest_run": "Our DFT code, r²SCAN single point (96 atoms, 36 k-points, spin-polarised): 6.5 min on 16 vCPUs (Intel Xeon)"}], "functionals with a Hubbard U": [{"method": "r²SCAN+U", "program": "our DFT code", "values": {"volume": 9.92, "a": 14.592, "c": 7.744}, "minus_measured": {"volume": -0.01, "a": 0.026, "c": -0.034}, "volume_above_measured_percent": -0.1, "magnetic_order": "antiferromagnetic", "vCPU_hours": 5.2, "longest_run": "Our DFT code, r²SCAN+U search for the lowest filling of the orbitals (48 atoms, 5 k-points, spin-polarised, light settings): 2.4 min on 4 vCPUs (AMD EPYC)"}], "hybrid functionals": [{"method": "B3LYP", "program": "our DFT code", "values": {"volume": 10.23, "a": 14.742, "c": 7.827}, "minus_measured": {"volume": 0.3, "a": 0.176, "c": 0.049}, "volume_above_measured_percent": 3.1, "magnetic_order": "antiferromagnetic, undecided", "vCPU_hours": 13, "longest_run": "Our DFT code, B3LYP single point (48 atoms, 5 k-points, spin-polarised): 7.0 min on 16 vCPUs (Intel Xeon)"}, {"method": "HSE06", "program": "our DFT code", "values": {"volume": 10.0, "a": 14.626, "c": 7.77}, "minus_measured": {"volume": 0.07, "a": 0.06, "c": -0.008}, "volume_above_measured_percent": 0.7, "magnetic_order": "antiferromagnetic, undecided", "vCPU_hours": 11, "longest_run": "Our DFT code, HSE06 single point (48 atoms, 5 k-points, spin-polarised): 7.0 min on 16 vCPUs (AMD EPYC)"}, {"method": "HSE06+D3", "program": "our DFT code", "values": {"volume": 9.77, "a": 14.516, "c": 7.712}, "minus_measured": {"volume": -0.16, "a": -0.05, "c": -0.066}, "volume_above_measured_percent": -1.5, "magnetic_order": "antiferromagnetic, undecided", "vCPU_hours": 11, "longest_run": "Our DFT code, HSE06+D3 single point (48 atoms, 2×2×2 k-mesh, spin-polarised): 4.7 min on 16 vCPUs (AMD EPYC)"}, {"method": "HSEsol", "program": "our DFT code", "values": {"volume": 9.71, "a": 14.493, "c": 7.684}, "minus_measured": {"volume": -0.22, "a": -0.073, "c": -0.094}, "volume_above_measured_percent": -2.2, "magnetic_order": "antiferromagnetic, undecided", "vCPU_hours": 29, "longest_run": "Our DFT code, HSEsol relaxation (48 atoms, 5 k-points, spin-polarised, 10 steps): 28 min on 16 vCPUs (AMD EPYC)"}, {"method": "PBE0", "program": "our DFT code", "values": {"volume": 9.98, "a": 14.62, "c": 7.766}, "minus_measured": {"volume": 0.05, "a": 0.054, "c": -0.012}, "volume_above_measured_percent": 0.6, "magnetic_order": "antiferromagnetic, undecided", "vCPU_hours": 11, "longest_run": "Our DFT code, PBE0 single point (48 atoms, 5 k-points, spin-polarised): 5.9 min on 16 vCPUs (Intel Xeon)"}, {"method": "r²SCAN0", "program": "our DFT code", "values": {"volume": 9.79, "a": 14.524, "c": 7.715}, "minus_measured": {"volume": -0.14, "a": -0.042, "c": -0.063}, "volume_above_measured_percent": -1.4, "magnetic_order": "ferromagnetic", "vCPU_hours": 8.4, "longest_run": "Our DFT code, r²SCAN0 single point (48 atoms, 5 k-points, spin-polarised): 4.1 min on 16 vCPUs (AMD EPYC)"}, {"method": "r²SCANh", "program": "our DFT code", "values": {"volume": 9.86, "a": 14.555, "c": 7.736}, "minus_measured": {"volume": -0.07, "a": -0.011, "c": -0.042}, "volume_above_measured_percent": -0.7, "magnetic_order": "antiferromagnetic, undecided", "vCPU_hours": 10, "longest_run": "Our DFT code, r²SCANh single point with band energies (48 atoms, 3×3×3 k-mesh, bands at 3 k-points, spin-polarised): 4.2 min on 32 vCPUs (Intel Xeon)"}]}, "without_a_value": [{"methods": ["OFR2 in VASP"], "why": "Our set-up doesn't run it."}, {"methods": ["AFQMC on the volume, on r²SCAN in our DFT code"], "why": "Our set-up doesn't run it: As it's set up here, AFQMC walks closed shells at one k-point, so it takes only an insulator without moments, and this crystal isn't one."}]}